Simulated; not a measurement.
{"formula": "ZnS", "space_group": "F-43m", "property": "stiffness", "units": {"bulk modulus": "GPa", "isotropic shear modulus": "GPa", "isotropic Young's modulus": "GPa", "elastic constant C₁₁": "GPa", "elastic constant C₁₂": "GPa", "elastic constant C₄₄": "GPa", "hardness": "GPa"}, "notes": ["Crystals usually soften as they warm, so a modulus that is measured at room temperature tends to lie below the true one at 0 K.", "A hardness depends on the load, and on the sample's defects and grain size.", "The starting structure is a measured one from the Crystallography Open Database, with 2 atoms in the primitive cell.", "A method without structure_from relaxed the crystal itself. Its time sums all of its runs on this crystal, with any search of magnetic orders. A method with structure_from starts from that ground state, whose runs its time leaves out, and so does one with relaxed_again_from, which then relaxes the crystal by its own method. Runs on elements and free atoms, which many crystals share, are mostly left out too. Machines differ, so like runs' times can differ severalfold. K-points are counted before symmetry."], "measured": [{"quantity": "bulk modulus", "value": 76.9, "source": "quoted by Cardona et al., arXiv:0911.5022, 2009"}, {"quantity": "isotropic shear modulus", "value": 30.9, "source": "quoted by Toher et al., arXiv:1611.05714, 2016"}, {"quantity": "isotropic Young's modulus", "value": 87.6, "conditions": "on a polycrystal", "source": "Williangham et al., 1983"}, {"quantity": "isotropic Poisson's ratio", "value": 0.318, "conditions": "on a polycrystal", "source": "Williangham et al., 1983"}, {"quantity": "elastic constant C₁₁", "value": 104.6, "conditions": "at room temperature, on a single crystal", "source": "quoted by Yousefpour and Bhattacharya, arXiv:2612.09144, 2026"}, {"quantity": "elastic constant C₁₂", "value": 65.3, "conditions": "at room temperature, on a single crystal", "source": "quoted by Yousefpour and Bhattacharya, arXiv:2612.09144, 2026"}, {"quantity": "elastic constant C₄₄", "value": 46.1, "conditions": "at room temperature, on a single crystal", "source": "quoted by Yousefpour and Bhattacharya, arXiv:2612.09144, 2026"}, {"quantity": "slope of the bulk modulus with pressure", "value": 4.4, "source": "quoted by Cardona et al., arXiv:0911.5022, 2009"}, {"quantity": "hardness", "value": 1.75, "conditions": "a Knoop hardness", "source": "quoted by Ogawa et al., Sensors, 2025"}], "calculated": {"learned potentials": [{"method": "PET-MAD, Reuss's bound at 300 K, on a structure that the potential relaxed and DFT didn't", "program": "the learned potential PET-MAD", "relaxed_again_from": "r²SCAN", "calculation": "quasi-harmonic phonons in a learned potential", "values": {"bulk modulus": 73.1}, "details": {"bulk modulus": "and 75.5 at 0 K without vibrations"}, "minus_measured": {"bulk modulus": -3.8}, "vCPU_hours": 0.037, "longest_run": "The learned potential PET-MAD, relaxation, and quasi-harmonic phonons in supercells (2-atom unit cell): 25 s on 4 vCPUs (Intel Xeon)"}, {"method": "PET-OMAD, Reuss's bound at 300 K, on a structure that the potential relaxed and DFT didn't", "program": "the learned potential PET-OMAD", "relaxed_again_from": "r²SCAN", "calculation": "quasi-harmonic phonons in a learned potential", "values": {"bulk modulus": 73.7}, "details": {"bulk modulus": "and 76.1 at 0 K without vibrations"}, "minus_measured": {"bulk modulus": -3.2}, "vCPU_hours": 0.028, "longest_run": "The learned potential PET-OMAD, relaxation, and quasi-harmonic phonons in supercells (2-atom unit cell): 19 s on 4 vCPUs (Intel Xeon)"}, {"method": "PET-OMat, Reuss's bound at 300 K, on a structure that the potential relaxed and DFT didn't", "program": "the learned potential PET-OMat", "relaxed_again_from": "r²SCAN", "calculation": "quasi-harmonic phonons in a learned potential", "values": {"bulk modulus": 67.2}, "details": {"bulk modulus": "and 69.6 at 0 K without vibrations"}, "minus_measured": {"bulk modulus": -9.7}, "vCPU_hours": 0.029, "longest_run": "The learned potential PET-OMat, relaxation, and quasi-harmonic phonons in supercells (2-atom unit cell): 20 s on 4 vCPUs (Intel Xeon)"}], "the local density approximation": [{"method": "LDA", "program": "our DFT code", "structure_from": "LDA", "calculation": "small strains", "values": {"bulk modulus": 86.4, "isotropic shear modulus": 37.3, "isotropic Young's modulus": 97.8, "isotropic Poisson's ratio": 0.311, "elastic constant C₁₁": 117, "elastic constant C₁₂": 71.3, "elastic constant C₄₄": 52.1}, "minus_measured": {"bulk modulus": 9.5, "isotropic shear modulus": 6.4, "isotropic Young's modulus": 10.2, "isotropic Poisson's ratio": -0.007, "elastic constant C₁₁": 12, "elastic constant C₁₂": 6.0, "elastic constant C₄₄": 6.0}, "vCPU_hours": 0.024, "longest_run": "Our DFT code, LDA relaxation in a fixed cell for the elastic constants (2 atoms, 8×8×8 k-mesh, 3 steps): 12 s on 4 vCPUs (Intel Xeon)"}], "GGAs": [{"method": "AM05", "program": "VASP 6.6.1", "structure_from": "AM05", "calculation": "small strains", "values": {"bulk modulus": 75.5, "isotropic shear modulus": 35.6, "isotropic Young's modulus": 92.2, "isotropic Poisson's ratio": 0.296, "elastic constant C₁₁": 105, "elastic constant C₁₂": 60.8, "elastic constant C₄₄": 49.2}, "minus_measured": {"bulk modulus": -1.4, "isotropic shear modulus": 4.7, "isotropic Young's modulus": 4.6, "isotropic Poisson's ratio": -0.022, "elastic constant C₁₁": 0, "elastic constant C₁₂": -4.5, "elastic constant C₄₄": 3.1}}, {"method": "BLYP", "program": "our DFT code", "structure_from": "BLYP", "calculation": "small strains", "values": {"bulk modulus": 60.4, "isotropic shear modulus": 32.7, "isotropic Young's modulus": 83.1, "isotropic Poisson's ratio": 0.271, "elastic constant C₁₁": 88.2, "elastic constant C₁₂": 46.6, "elastic constant C₄₄": 44.3}, "minus_measured": {"bulk modulus": -16.5, "isotropic shear modulus": 1.8, "isotropic Young's modulus": -4.5, "isotropic Poisson's ratio": -0.047, "elastic constant C₁₁": -16.4, "elastic constant C₁₂": -18.7, "elastic constant C₄₄": -1.8}, "vCPU_hours": 0.021, "longest_run": "Our DFT code, BLYP relaxation in a fixed cell for the elastic constants (2 atoms, 432 k-points, 3 steps): 10 s on 4 vCPUs (Intel Xeon)"}, {"method": "PBE", "program": "our DFT code", "structure_from": "PBE", "calculation": "small strains", "values": {"bulk modulus": 69.4, "isotropic shear modulus": 33.3, "isotropic Young's modulus": 86.1, "isotropic Poisson's ratio": 0.293, "elastic constant C₁₁": 96.8, "elastic constant C₁₂": 55.7, "elastic constant C₄₄": 46.0}, "minus_measured": {"bulk modulus": -7.5, "isotropic shear modulus": 2.4, "isotropic Young's modulus": -1.5, "isotropic Poisson's ratio": -0.025, "elastic constant C₁₁": -7.8, "elastic constant C₁₂": -9.6, "elastic constant C₄₄": -0.1}, "vCPU_hours": 0.022, "longest_run": "Our DFT code, PBE relaxation in a fixed cell for the elastic constants (2 atoms, 432 k-points, 3 steps): 10 s on 4 vCPUs (Intel Xeon)"}, {"method": "PBEsol", "program": "our DFT code", "structure_from": "PBEsol", "calculation": "small strains", "values": {"bulk modulus": 78.9, "isotropic shear modulus": 34.7, "isotropic Young's modulus": 90.8, "isotropic Poisson's ratio": 0.308, "elastic constant C₁₁": 107, "elastic constant C₁₂": 64.8, "elastic constant C₄₄": 48.4}, "minus_measured": {"bulk modulus": 2.0, "isotropic shear modulus": 3.8, "isotropic Young's modulus": 3.2, "isotropic Poisson's ratio": -0.01, "elastic constant C₁₁": 2, "elastic constant C₁₂": -0.5, "elastic constant C₄₄": 2.3}, "vCPU_hours": 0.01, "longest_run": "Our DFT code, PBEsol relaxation in a fixed cell for the elastic constants (2 atoms, 8×8×8 k-mesh, 3 steps): 5 s on 4 vCPUs (Intel Xeon)"}, {"method": "PBEsol, Reuss's bound at 300 K, on the crystal relaxed again in that", "program": "Our DFT code; the learned potential PET-OMAD; the learned potential PET-MAD; the learned potential PET-OMat", "relaxed_again_from": "r²SCAN", "calculation": "quasi-harmonic phonons", "notes": ["Learned potentials only chose its wavevectors and screened its stability."], "values": {"bulk modulus": 76.5}, "details": {"bulk modulus": "and 79.0 at 0 K without vibrations"}, "minus_measured": {"bulk modulus": -0.4}, "vCPU_hours": 2.5, "longest_run": "Our DFT code, PBEsol single point (12 atoms, 112 k-points): 68 s on 4 vCPUs (Intel Xeon)"}, {"method": "revPBE", "program": "our DFT code", "structure_from": "revPBE", "calculation": "small strains", "values": {"bulk modulus": 63.9, "isotropic shear modulus": 32.3, "isotropic Young's modulus": 83.0, "isotropic Poisson's ratio": 0.284, "elastic constant C₁₁": 90.8, "elastic constant C₁₂": 50.4, "elastic constant C₄₄": 44.3}, "minus_measured": {"bulk modulus": -13.0, "isotropic shear modulus": 1.4, "isotropic Young's modulus": -4.6, "isotropic Poisson's ratio": -0.034, "elastic constant C₁₁": -13.8, "elastic constant C₁₂": -14.9, "elastic constant C₄₄": -1.8}, "vCPU_hours": 0.021, "longest_run": "Our DFT code, revPBE relaxation in a fixed cell for the elastic constants (2 atoms, 432 k-points, 3 steps): 10 s on 4 vCPUs (Intel Xeon)"}, {"method": "RPBE", "program": "our DFT code", "structure_from": "RPBE", "calculation": "small strains", "values": {"bulk modulus": 62.0, "isotropic shear modulus": 32.0, "isotropic Young's modulus": 81.9, "isotropic Poisson's ratio": 0.28, "elastic constant C₁₁": 88.8, "elastic constant C₁₂": 48.7, "elastic constant C₄₄": 43.7}, "minus_measured": {"bulk modulus": -14.9, "isotropic shear modulus": 1.1, "isotropic Young's modulus": -5.7, "isotropic Poisson's ratio": -0.038, "elastic constant C₁₁": -15.8, "elastic constant C₁₂": -16.6, "elastic constant C₄₄": -2.4}, "vCPU_hours": 0.022, "longest_run": "Our DFT code, RPBE relaxation in a fixed cell for the elastic constants (2 atoms, 432 k-points, 3 steps): 10 s on 4 vCPUs (Intel Xeon)"}], "GGAs with dispersion forces": [{"method": "BEEF-vdW", "program": "VASP 6.6.1", "structure_from": "BEEF-vdW", "calculation": "small strains", "values": {"bulk modulus": 66.3, "isotropic shear modulus": 32.8, "isotropic Young's modulus": 84.5, "isotropic Poisson's ratio": 0.288, "elastic constant C₁₁": 93.1, "elastic constant C₁₂": 53.0, "elastic constant C₄₄": 45.7}, "minus_measured": {"bulk modulus": -10.6, "isotropic shear modulus": 1.9, "isotropic Young's modulus": -3.1, "isotropic Poisson's ratio": -0.03, "elastic constant C₁₁": -11.5, "elastic constant C₁₂": -12.3, "elastic constant C₄₄": -0.4}}, {"method": "optB86b-vdW", "program": "VASP 6.6.1", "structure_from": "optB86b-vdW", "calculation": "small strains", "values": {"bulk modulus": 74.1, "isotropic shear modulus": 32.9, "isotropic Young's modulus": 86.1, "isotropic Poisson's ratio": 0.306, "elastic constant C₁₁": 100, "elastic constant C₁₂": 60.9, "elastic constant C₄₄": 46.4}, "minus_measured": {"bulk modulus": -2.8, "isotropic shear modulus": 2.0, "isotropic Young's modulus": -1.5, "isotropic Poisson's ratio": -0.012, "elastic constant C₁₁": -5, "elastic constant C₁₂": -4.4, "elastic constant C₄₄": 0.3}}, {"method": "optB88-vdW", "program": "VASP 6.6.1", "structure_from": "optB88-vdW", "calculation": "small strains", "values": {"bulk modulus": 71.6, "isotropic shear modulus": 32.5, "isotropic Young's modulus": 84.7, "isotropic Poisson's ratio": 0.303, "elastic constant C₁₁": 97.9, "elastic constant C₁₂": 58.5, "elastic constant C₄₄": 45.5}, "minus_measured": {"bulk modulus": -5.3, "isotropic shear modulus": 1.6, "isotropic Young's modulus": -2.9, "isotropic Poisson's ratio": -0.015, "elastic constant C₁₁": -6.7, "elastic constant C₁₂": -6.8, "elastic constant C₄₄": -0.6}}, {"method": "PBE+D3", "program": "our DFT code", "structure_from": "PBE+D3", "calculation": "small strains", "values": {"bulk modulus": 76.5, "isotropic shear modulus": 33.3, "isotropic Young's modulus": 87.2, "isotropic Poisson's ratio": 0.31, "elastic constant C₁₁": 103, "elastic constant C₁₂": 63.3, "elastic constant C₄₄": 47.1}, "minus_measured": {"bulk modulus": -0.4, "isotropic shear modulus": 2.4, "isotropic Young's modulus": -0.4, "isotropic Poisson's ratio": -0.008, "elastic constant C₁₁": -2, "elastic constant C₁₂": -2.0, "elastic constant C₄₄": 1.0}, "vCPU_hours": 0.027, "longest_run": "Our DFT code, PBE+D3 relaxation in a fixed cell for the elastic constants (2 atoms, 8×8×8 k-mesh, 3 steps): 12 s on 4 vCPUs (Intel Xeon)"}, {"method": "rev-vdW-DF2", "program": "VASP 6.6.1", "structure_from": "rev-vdW-DF2", "calculation": "small strains", "values": {"bulk modulus": 72.8, "isotropic shear modulus": 33.0, "isotropic Young's modulus": 86.1, "isotropic Poisson's ratio": 0.303, "elastic constant C₁₁": 99.4, "elastic constant C₁₂": 59.6, "elastic constant C₄₄": 46.4}, "minus_measured": {"bulk modulus": -4.1, "isotropic shear modulus": 2.1, "isotropic Young's modulus": -1.5, "isotropic Poisson's ratio": -0.015, "elastic constant C₁₁": -5.2, "elastic constant C₁₂": -5.7, "elastic constant C₄₄": 0.3}}, {"method": "revPBE+D3", "program": "our DFT code", "structure_from": "revPBE+D3", "calculation": "small strains", "values": {"bulk modulus": 78.0, "isotropic shear modulus": 31.9, "isotropic Young's modulus": 84.2, "isotropic Poisson's ratio": 0.32, "elastic constant C₁₁": 103, "elastic constant C₁₂": 65.7, "elastic constant C₄₄": 46.0}, "minus_measured": {"bulk modulus": 1.1, "isotropic shear modulus": 1.0, "isotropic Young's modulus": -3.4, "isotropic Poisson's ratio": 0.002, "elastic constant C₁₁": -2, "elastic constant C₁₂": 0.4, "elastic constant C₄₄": -0.1}, "vCPU_hours": 0.016, "longest_run": "Our DFT code, revPBE+D3 relaxation in a fixed cell for the elastic constants (2 atoms, 8×8×8 k-mesh, 3 steps): 7 s on 4 vCPUs (Intel Xeon)"}, {"method": "rVV10", "program": "VASP 6.6.1", "structure_from": "rVV10", "calculation": "small strains", "values": {"bulk modulus": 70.4, "isotropic shear modulus": 32.1, "isotropic Young's modulus": 83.5, "isotropic Poisson's ratio": 0.302, "elastic constant C₁₁": 96.3, "elastic constant C₁₂": 57.5, "elastic constant C₄₄": 44.9}, "minus_measured": {"bulk modulus": -6.5, "isotropic shear modulus": 1.2, "isotropic Young's modulus": -4.1, "isotropic Poisson's ratio": -0.016, "elastic constant C₁₁": -8.3, "elastic constant C₁₂": -7.8, "elastic constant C₄₄": -1.2}}, {"method": "vdW-DF-cx", "program": "VASP 6.6.1", "structure_from": "vdW-DF-cx", "calculation": "small strains", "values": {"bulk modulus": 77.3, "isotropic shear modulus": 33.3, "isotropic Young's modulus": 87.3, "isotropic Poisson's ratio": 0.312, "elastic constant C₁₁": 104, "elastic constant C₁₂": 64.1, "elastic constant C₄₄": 47.2}, "minus_measured": {"bulk modulus": 0.4, "isotropic shear modulus": 2.4, "isotropic Young's modulus": -0.3, "isotropic Poisson's ratio": -0.006, "elastic constant C₁₁": -1, "elastic constant C₁₂": -1.2, "elastic constant C₄₄": 1.1}}, {"method": "vdW-DF2", "program": "VASP 6.6.1", "structure_from": "vdW-DF2", "calculation": "small strains", "values": {"bulk modulus": 58.8, "isotropic shear modulus": 30.1, "isotropic Young's modulus": 77.2, "isotropic Poisson's ratio": 0.281, "elastic constant C₁₁": 83.8, "elastic constant C₁₂": 46.3, "elastic constant C₄₄": 41.4}, "minus_measured": {"bulk modulus": -18.1, "isotropic shear modulus": -0.8, "isotropic Young's modulus": -10.4, "isotropic Poisson's ratio": -0.037, "elastic constant C₁₁": -20.8, "elastic constant C₁₂": -19.0, "elastic constant C₄₄": -4.7}}, {"method": "vdW-DF3-opt2", "program": "VASP 6.6.1", "structure_from": "vdW-DF3-opt2", "calculation": "small strains", "values": {"bulk modulus": 74.2, "isotropic shear modulus": 33.3, "isotropic Young's modulus": 86.9, "isotropic Poisson's ratio": 0.305, "elastic constant C₁₁": 101, "elastic constant C₁₂": 60.8, "elastic constant C₄₄": 46.8}, "minus_measured": {"bulk modulus": -2.7, "isotropic shear modulus": 2.4, "isotropic Young's modulus": -0.7, "isotropic Poisson's ratio": -0.013, "elastic constant C₁₁": -4, "elastic constant C₁₂": -4.5, "elastic constant C₄₄": 0.7}}], "meta-GGAs": [{"method": "LAK", "program": "VASP 6.6.1", "structure_from": "LAK", "calculation": "small strains", "values": {"bulk modulus": 76.0, "isotropic shear modulus": 34.6, "isotropic Young's modulus": 90.2, "isotropic Poisson's ratio": 0.302, "elastic constant C₁₁": 105, "elastic constant C₁₂": 61.4, "elastic constant C₄₄": 47.2}, "minus_measured": {"bulk modulus": -0.9, "isotropic shear modulus": 3.7, "isotropic Young's modulus": 2.6, "isotropic Poisson's ratio": -0.016, "elastic constant C₁₁": 0, "elastic constant C₁₂": -3.9, "elastic constant C₄₄": 1.1}}, {"method": "MS2", "program": "VASP 6.6.1", "structure_from": "MS2", "calculation": "small strains", "values": {"bulk modulus": 79.7, "isotropic shear modulus": 35.1, "isotropic Young's modulus": 91.8, "isotropic Poisson's ratio": 0.308, "elastic constant C₁₁": 108, "elastic constant C₁₂": 65.7, "elastic constant C₄₄": 49.4}, "minus_measured": {"bulk modulus": 2.8, "isotropic shear modulus": 4.2, "isotropic Young's modulus": 4.2, "isotropic Poisson's ratio": -0.01, "elastic constant C₁₁": 3, "elastic constant C₁₂": 0.4, "elastic constant C₄₄": 3.3}}, {"method": "OFR2", "program": "VASP 6.6.1", "structure_from": "OFR2", "calculation": "small strains", "values": {"bulk modulus": 77.8, "isotropic shear modulus": 34.1, "isotropic Young's modulus": 89.2, "isotropic Poisson's ratio": 0.309, "elastic constant C₁₁": 105, "elastic constant C₁₂": 64.0, "elastic constant C₄₄": 47.7}, "minus_measured": {"bulk modulus": 0.9, "isotropic shear modulus": 3.2, "isotropic Young's modulus": 1.6, "isotropic Poisson's ratio": -0.009, "elastic constant C₁₁": 0, "elastic constant C₁₂": -1.3, "elastic constant C₄₄": 1.6}}, {"method": "revTPSS", "program": "VASP 6.6.1", "structure_from": "revTPSS", "calculation": "small strains", "values": {"bulk modulus": 72.5, "isotropic shear modulus": 31.4, "isotropic Young's modulus": 82.3, "isotropic Poisson's ratio": 0.311, "elastic constant C₁₁": 97.5, "elastic constant C₁₂": 60.0, "elastic constant C₄₄": 44.4}, "minus_measured": {"bulk modulus": -4.4, "isotropic shear modulus": 0.5, "isotropic Young's modulus": -5.3, "isotropic Poisson's ratio": -0.007, "elastic constant C₁₁": -7.1, "elastic constant C₁₂": -5.3, "elastic constant C₄₄": -1.7}}, {"method": "r²SCAN", "program": "our DFT code", "structure_from": "r²SCAN", "calculation": "small strains", "values": {"bulk modulus": 78.5, "isotropic shear modulus": 35.8, "isotropic Young's modulus": 93.1, "isotropic Poisson's ratio": 0.302, "elastic constant C₁₁": 107, "elastic constant C₁₂": 64.1, "elastic constant C₄₄": 50.1}, "minus_measured": {"bulk modulus": 1.6, "isotropic shear modulus": 4.9, "isotropic Young's modulus": 5.5, "isotropic Poisson's ratio": -0.016, "elastic constant C₁₁": 2, "elastic constant C₁₂": -1.2, "elastic constant C₄₄": 4.0}, "vCPU_hours": 0.023, "longest_run": "Our DFT code, r²SCAN relaxation in a fixed cell for the elastic constants (2 atoms, 432 k-points, 3 steps): 14 s on 4 vCPUs (Intel Xeon Platinum 8259CL)"}, {"method": "r²SCAN", "program": "VASP 6.6.1", "structure_from": "r²SCAN", "calculation": "small strains", "values": {"bulk modulus": 78.9, "isotropic shear modulus": 36.2, "isotropic Young's modulus": 94.3, "isotropic Poisson's ratio": 0.301, "elastic constant C₁₁": 108, "elastic constant C₁₂": 64.4, "elastic constant C₄₄": 51.1}, "minus_measured": {"bulk modulus": 2.0, "isotropic shear modulus": 5.3, "isotropic Young's modulus": 6.7, "isotropic Poisson's ratio": -0.017, "elastic constant C₁₁": 3, "elastic constant C₁₂": -0.9, "elastic constant C₄₄": 5.0}}, {"method": "r²SCAN+D3", "program": "our DFT code", "structure_from": "r²SCAN+D3", "calculation": "small strains", "values": {"bulk modulus": 81.5, "isotropic shear modulus": 35.8, "isotropic Young's modulus": 93.7, "isotropic Poisson's ratio": 0.308, "elastic constant C₁₁": 110, "elastic constant C₁₂": 67.2, "elastic constant C₄₄": 50.5}, "minus_measured": {"bulk modulus": 4.6, "isotropic shear modulus": 4.9, "isotropic Young's modulus": 6.1, "isotropic Poisson's ratio": -0.01, "elastic constant C₁₁": 5, "elastic constant C₁₂": 1.9, "elastic constant C₄₄": 4.4}, "vCPU_hours": 0.064, "longest_run": "Our DFT code, r²SCAN+D3 relaxation in a fixed cell for the elastic constants (2 atoms, 8×8×8 k-mesh, 3 steps): 34 s on 4 vCPUs (Intel Xeon)"}, {"method": "r²SCAN+D4", "program": "our DFT code", "structure_from": "r²SCAN+D4", "calculation": "small strains", "values": {"bulk modulus": 80.8, "isotropic shear modulus": 35.8, "isotropic Young's modulus": 93.6, "isotropic Poisson's ratio": 0.307, "elastic constant C₁₁": 109, "elastic constant C₁₂": 66.5, "elastic constant C₄₄": 50.5}, "minus_measured": {"bulk modulus": 3.9, "isotropic shear modulus": 4.9, "isotropic Young's modulus": 6.0, "isotropic Poisson's ratio": -0.011, "elastic constant C₁₁": 4, "elastic constant C₁₂": 1.2, "elastic constant C₄₄": 4.4}, "vCPU_hours": 0.041, "longest_run": "Our DFT code, r²SCAN+D4 relaxation in a fixed cell for the elastic constants (2 atoms, 8×8×8 k-mesh, 3 steps): 24 s on 4 vCPUs (Intel Xeon)"}, {"method": "r²SCAN+rVV10", "program": "our DFT code", "structure_from": "r²SCAN+rVV10", "calculation": "small strains", "values": {"bulk modulus": 81.3, "isotropic shear modulus": 35.3, "isotropic Young's modulus": 92.6, "isotropic Poisson's ratio": 0.31, "elastic constant C₁₁": 110, "elastic constant C₁₂": 67.3, "elastic constant C₄₄": 49.9}, "minus_measured": {"bulk modulus": 4.4, "isotropic shear modulus": 4.4, "isotropic Young's modulus": 5.0, "isotropic Poisson's ratio": -0.008, "elastic constant C₁₁": 5, "elastic constant C₁₂": 2.0, "elastic constant C₄₄": 3.8}, "vCPU_hours": 0.062, "longest_run": "Our DFT code, r²SCAN+rVV10 relaxation in a fixed cell for the elastic constants (2 atoms, 8×8×8 k-mesh, 3 steps): 43 s on 4 vCPUs (Intel Xeon)"}, {"method": "r²SCAN, Reuss's bound at 300 K", "program": "Our DFT code; the learned potential PET-OMAD; the learned potential PET-MAD; the learned potential PET-OMat", "structure_from": "r²SCAN", "calculation": "quasi-harmonic phonons", "notes": ["Learned potentials only chose its wavevectors and screened its stability."], "values": {"bulk modulus": 76.2}, "details": {"bulk modulus": "and 78.7 at 0 K without vibrations"}, "minus_measured": {"bulk modulus": -0.7}, "vCPU_hours": 4.0, "longest_run": "Our DFT code, r²SCAN single point (12 atoms, 70 k-points): 2.0 min on 4 vCPUs (Intel Xeon)"}, {"method": "SCAN", "program": "VASP 6.6.1", "structure_from": "SCAN", "calculation": "small strains", "values": {"bulk modulus": 83.1, "isotropic shear modulus": 36.5, "isotropic Young's modulus": 95.6, "isotropic Poisson's ratio": 0.308, "elastic constant C₁₁": 114, "elastic constant C₁₂": 68.0, "elastic constant C₄₄": 50.2}, "minus_measured": {"bulk modulus": 6.2, "isotropic shear modulus": 5.6, "isotropic Young's modulus": 8.0, "isotropic Poisson's ratio": -0.01, "elastic constant C₁₁": 9, "elastic constant C₁₂": 2.7, "elastic constant C₄₄": 4.1}}], "hybrid functionals": [{"method": "B3LYP", "program": "our DFT code", "structure_from": "B3LYP", "calculation": "small strains in a hybrid", "notes": ["Our DFT code strained the relaxed crystal in B3LYP. Its stresses are corrected for a coarse k-mesh by runs of r²SCAN."], "values": {"bulk modulus": 68.1, "isotropic shear modulus": 35.1, "isotropic Young's modulus": 89.8, "isotropic Poisson's ratio": 0.28, "elastic constant C₁₁": 97.6, "elastic constant C₁₂": 53.3, "elastic constant C₄₄": 47.8}, "minus_measured": {"bulk modulus": -8.8, "isotropic shear modulus": 4.2, "isotropic Young's modulus": 2.2, "isotropic Poisson's ratio": -0.038, "elastic constant C₁₁": -7.0, "elastic constant C₁₂": -12.0, "elastic constant C₄₄": 1.7}, "vCPU_hours": 0.12, "longest_run": "Our DFT code, B3LYP relaxation in a fixed cell for the elastic constants (2 atoms, 5×5×5 k-mesh, 3 steps): 11 s on 16 vCPUs (AMD EPYC)"}, {"method": "HSE06", "program": "our DFT code", "structure_from": "HSE06", "calculation": "small strains in HSE06", "notes": ["Our DFT code strained the relaxed crystal in HSE06. Its stresses are corrected for a coarse k-mesh by runs of r²SCAN."], "values": {"bulk modulus": 74.8, "isotropic shear modulus": 34.8, "isotropic Young's modulus": 90.5, "isotropic Poisson's ratio": 0.298, "elastic constant C₁₁": 103, "elastic constant C₁₂": 60.6, "elastic constant C₄₄": 48.5}, "minus_measured": {"bulk modulus": -2.1, "isotropic shear modulus": 3.9, "isotropic Young's modulus": 2.9, "isotropic Poisson's ratio": -0.02, "elastic constant C₁₁": -2, "elastic constant C₁₂": -4.7, "elastic constant C₄₄": 2.4}, "vCPU_hours": 0.15, "longest_run": "Our DFT code, r²SCAN relaxation in a fixed cell for the elastic constants (2 atoms, 432 k-points, 3 steps): 23 s on 4 vCPUs (Intel Xeon)"}, {"method": "HSE06+D3", "program": "our DFT code", "structure_from": "HSE06+D3", "calculation": "small strains in HSE06", "notes": ["Our DFT code strained the relaxed crystal in HSE06+D3. Its stresses are corrected for a coarse k-mesh by runs of r²SCAN+rVV10."], "values": {"bulk modulus": 82.0, "isotropic shear modulus": 34.9, "isotropic Young's modulus": 91.7, "isotropic Poisson's ratio": 0.314, "elastic constant C₁₁": 110, "elastic constant C₁₂": 68.2, "elastic constant C₄₄": 49.6}, "minus_measured": {"bulk modulus": 5.1, "isotropic shear modulus": 4.0, "isotropic Young's modulus": 4.1, "isotropic Poisson's ratio": -0.004, "elastic constant C₁₁": 5, "elastic constant C₁₂": 2.9, "elastic constant C₄₄": 3.5}, "vCPU_hours": 0.21, "longest_run": "Our DFT code, r²SCAN+rVV10 relaxation in a fixed cell for the elastic constants (2 atoms, 8×8×8 k-mesh, 3 steps): 52 s on 4 vCPUs (Intel Xeon)"}, {"method": "HSEsol", "program": "our DFT code", "structure_from": "HSEsol", "calculation": "small strains in a hybrid", "notes": ["Our DFT code strained the relaxed crystal in HSEsol. Its stresses are corrected for a coarse k-mesh by runs of r²SCAN."], "values": {"bulk modulus": 81.6, "isotropic shear modulus": 35.8, "isotropic Young's modulus": 93.7, "isotropic Poisson's ratio": 0.308, "elastic constant C₁₁": 111, "elastic constant C₁₂": 66.9, "elastic constant C₄₄": 49.7}, "minus_measured": {"bulk modulus": 4.7, "isotropic shear modulus": 4.9, "isotropic Young's modulus": 6.1, "isotropic Poisson's ratio": -0.01, "elastic constant C₁₁": 6, "elastic constant C₁₂": 1.6, "elastic constant C₄₄": 3.6}, "vCPU_hours": 0.14, "longest_run": "Our DFT code, HSEsol relaxation in a fixed cell for the elastic constants (2 atoms, 5×5×5 k-mesh, 2 steps): 12 s on 16 vCPUs (AMD EPYC)"}, {"method": "PBE0", "program": "our DFT code", "structure_from": "PBE0", "calculation": "small strains in a hybrid", "notes": ["Our DFT code strained the relaxed crystal in PBE0. Its stresses are corrected for a coarse k-mesh by runs of r²SCAN."], "values": {"bulk modulus": 75.9, "isotropic shear modulus": 35.1, "isotropic Young's modulus": 91.2, "isotropic Poisson's ratio": 0.3, "elastic constant C₁₁": 104, "elastic constant C₁₂": 61.6, "elastic constant C₄₄": 48.8}, "minus_measured": {"bulk modulus": -1.0, "isotropic shear modulus": 4.2, "isotropic Young's modulus": 3.6, "isotropic Poisson's ratio": -0.018, "elastic constant C₁₁": -1, "elastic constant C₁₂": -3.7, "elastic constant C₄₄": 2.7}, "vCPU_hours": 0.15, "longest_run": "Our DFT code, PBE0 relaxation in a fixed cell for the elastic constants (2 atoms, 5×5×5 k-mesh, 2 steps): 16 s on 16 vCPUs (AMD EPYC)"}, {"method": "r²SCAN0", "program": "our DFT code", "structure_from": "r²SCAN0", "calculation": "small strains in a hybrid", "notes": ["Our DFT code strained the relaxed crystal in r²SCAN0. Its stresses are corrected for a coarse k-mesh by runs of r²SCAN."], "values": {"bulk modulus": 81.0, "isotropic shear modulus": 36.2, "isotropic Young's modulus": 94.6, "isotropic Poisson's ratio": 0.305, "elastic constant C₁₁": 110, "elastic constant C₁₂": 66.4, "elastic constant C₄₄": 50.8}, "minus_measured": {"bulk modulus": 4.1, "isotropic shear modulus": 5.3, "isotropic Young's modulus": 7.0, "isotropic Poisson's ratio": -0.013, "elastic constant C₁₁": 5, "elastic constant C₁₂": 1.1, "elastic constant C₄₄": 4.7}, "vCPU_hours": 0.13, "longest_run": "Our DFT code, r²SCAN0 relaxation in a fixed cell for the elastic constants (2 atoms, 5×5×5 k-mesh, 1 step): 16 s on 16 vCPUs (AMD EPYC)"}, {"method": "r²SCANh", "program": "our DFT code", "structure_from": "r²SCANh", "calculation": "small strains in a hybrid", "notes": ["Our DFT code strained the relaxed crystal in r²SCANh. Its stresses are corrected for a coarse k-mesh by runs of r²SCAN."], "values": {"bulk modulus": 79.5, "isotropic shear modulus": 36.0, "isotropic Young's modulus": 93.8, "isotropic Poisson's ratio": 0.303, "elastic constant C₁₁": 108, "elastic constant C₁₂": 64.9, "elastic constant C₄₄": 50.4}, "minus_measured": {"bulk modulus": 2.6, "isotropic shear modulus": 5.1, "isotropic Young's modulus": 6.2, "isotropic Poisson's ratio": -0.015, "elastic constant C₁₁": 3, "elastic constant C₁₂": -0.4, "elastic constant C₄₄": 4.3}, "vCPU_hours": 0.15, "longest_run": "Our DFT code, r²SCANh relaxation in a fixed cell for the elastic constants (2 atoms, 5×5×5 k-mesh, 1 step): 19 s on 16 vCPUs (AMD EPYC)"}], "the RPA": [{"method": "RPA", "program": "VASP 6.6.1; our DFT code", "structure_from": "r²SCAN", "calculation": "the RPA on the bulk modulus", "uncertainty_of_the_calculation": {"bulk modulus": 4.2}, "values": {"bulk modulus": 79.4}, "minus_measured": {"bulk modulus": 2.5}}], "quantum Monte Carlo and coupled clusters": [{"method": "AFQMC, under hydrostatic pressure", "program": "Our DFT code; VASP 6.6.1", "structure_from": "r²SCAN", "calculation": "AFQMC on the volume", "qualified_as": {"bulk modulus": "in a supercell of 8 atoms, carried to the infinite crystal by the RPA"}, "uncertainty_of_the_calculation": {"bulk modulus": 7.0}, "notes": ["Our DFT code calculated the energy by auxiliary-field quantum Monte Carlo (AFQMC) at 17.71, 19.57 and 21.63 Å³ per atom, in a supercell of 8 atoms at one k-point, with a basis made from PBEsol's orbitals. VASP carried it to the infinite crystal by the random-phase approximation (RPA) on Hartree–Fock orbitals."], "values": {"bulk modulus": 84.2}, "minus_measured": {"bulk modulus": 7.3}}]}}